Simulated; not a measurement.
{"formula": "CuFeS2", "space_group": "I-42d", "property": "thermal conductivity of the lattice", "units": {"thermal conductivity of the lattice": "W/(m K)"}, "notes": ["Defects scatter too, so a real sample's value tends to lie below a perfect crystal's.", "The starting structure is a measured one from the Crystallography Open Database, with 8 atoms in the primitive cell.", "Each ground state has the lowest of a few collinear magnetic orders, which needn't be the real crystal's.", "A method without structure_from relaxed the crystal itself. Its time sums all of its runs on this crystal, with any search of magnetic orders. A method with structure_from starts from that ground state, whose runs its time leaves out, and so does one with relaxed_again_from, which then relaxes the crystal by its own method. Runs on elements and free atoms, which many crystals share, are mostly left out too. Machines differ, so like runs' times can differ severalfold. K-points are counted before symmetry."], "measured": [{"quantity": "thermal conductivity of the lattice", "value": 10.5, "conditions": "at 300 K, by steady-state longitudinal heat flow, on a piece of natural mineral", "source": "Popov et al., Condensed Matter and Interphases, 2020"}], "calculated": {"other methods": [{"method": "Slack's formula on r²SCAN's elastic constants, at 300 K", "program": "dft", "structure_from": "r²SCAN", "calculation": "Christoffel's equation for sound", "magnetic_order_of_its_ground_state": "antiferromagnetic", "qualified_as": {"thermal conductivity of the lattice": "a mean over directions"}, "notes": ["This is Slack's formula, with a Grüneisen parameter that is only guessed from Poisson's ratio. No scattering of phonons was calculated, and it is often over twofold off."], "values": {"thermal conductivity of the lattice": 2.1}, "minus_measured": {"thermal conductivity of the lattice": -8.4}, "vCPU_hours": 2.2, "longest_run": "r²SCAN relaxation in a fixed cell for the elastic constants (8 atoms, 400 k-points, spin-polarised, 4 steps): 2.5 min on 16 vCPUs (AMD EPYC)"}]}}